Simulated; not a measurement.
{"formula": "HfN", "space_group": "Fm-3m", "property": "stiffness", "units": {"elastic constant C₁₁": "GPa", "elastic constant C₁₂": "GPa", "elastic constant C₄₄": "GPa", "hardness": "GPa"}, "notes": ["A hardness depends on the load, and on the sample's defects and grain size.", "The starting structure is a measured one from the Crystallography Open Database, with 2 atoms in the primitive cell.", "A method without structure_from relaxed the crystal itself. Its time sums all of its runs on this crystal, with any search of magnetic orders. A method with structure_from starts from that ground state, whose runs its time leaves out, and so does one with relaxed_again_from, which then relaxes the crystal by its own method. Runs on elements and free atoms, which many crystals share, are mostly left out too. Machines differ, so like runs' times can differ severalfold. K-points are counted before symmetry."], "notes_on_several_methods": [{"methods": ["B3LYP", "PBE0", "r²SCAN0", "r²SCANh"], "note": "With unscreened exchange a metal's shear constants may be further off."}], "caution": "Some of these results are doubtful; see the notes after them.", "measured": [{"quantity": "elastic constant C₁₁", "value": 679, "conditions": "with an uncertainty that may reach 10 to 15%, at room temperature, by neutron scattering", "source": "quoted by Wu et al., arXiv:cond-mat/0412374, 2004"}, {"quantity": "elastic constant C₁₂", "value": 119, "conditions": "with an uncertainty that may reach 10 to 15%, at room temperature, by neutron scattering", "source": "quoted by Wu et al., arXiv:cond-mat/0412374, 2004"}, {"quantity": "elastic constant C₄₄", "value": 150, "conditions": "with an uncertainty that may reach 10 to 15%, at room temperature, by neutron scattering", "source": "quoted by Wu et al., arXiv:cond-mat/0412374, 2004"}, {"quantity": "hardness", "value": 16.3, "conditions": "on a bulk sample", "source": "quoted by Magnuson et al., arXiv:2112.14099, 2021"}], "calculated": {"the local density approximation": [{"method": "LDA", "program": "our DFT code", "structure_from": "LDA", "calculation": "small strains", "values": {"elastic constant C₁₁": 677, "elastic constant C₁₂": 117, "elastic constant C₄₄": 126}, "minus_measured": {"elastic constant C₁₁": -2, "elastic constant C₁₂": -2, "elastic constant C₄₄": -24}, "vCPU_hours": 0.11, "longest_run": "Our DFT code, LDA relaxation in a fixed cell for the elastic constants (2 atoms, 26×26×26 k-mesh, 1 step): 13 s on 16 vCPUs (Intel Xeon)"}], "GGAs": [{"method": "AM05", "program": "VASP 6.6.1", "structure_from": "AM05", "calculation": "small strains", "values": {"elastic constant C₁₁": 648, "elastic constant C₁₂": 116, "elastic constant C₄₄": 121}, "minus_measured": {"elastic constant C₁₁": -31, "elastic constant C₁₂": -3, "elastic constant C₄₄": -29}}, {"method": "BLYP", "program": "our DFT code", "structure_from": "BLYP", "calculation": "small strains", "values": {"elastic constant C₁₁": 512, "elastic constant C₁₂": 114, "elastic constant C₄₄": 107}, "minus_measured": {"elastic constant C₁₁": -167, "elastic constant C₁₂": -5, "elastic constant C₄₄": -43}, "vCPU_hours": 0.044, "longest_run": "Our DFT code, BLYP relaxation in a fixed cell for the elastic constants (2 atoms, 25×25×25 k-mesh, 1 step): 5 s on 16 vCPUs (Intel Xeon)"}, {"method": "PBE", "program": "our DFT code", "structure_from": "PBE", "calculation": "small strains", "values": {"elastic constant C₁₁": 572, "elastic constant C₁₂": 111, "elastic constant C₄₄": 114}, "minus_measured": {"elastic constant C₁₁": -107, "elastic constant C₁₂": -8, "elastic constant C₄₄": -36}, "vCPU_hours": 0.076, "longest_run": "Our DFT code, PBE relaxation in a fixed cell for the elastic constants (2 atoms, 25×25×25 k-mesh, 1 step): 11 s on 16 vCPUs (Intel Xeon)"}, {"method": "PBEsol", "program": "our DFT code", "structure_from": "PBEsol", "calculation": "small strains", "values": {"elastic constant C₁₁": 633, "elastic constant C₁₂": 113, "elastic constant C₄₄": 121}, "minus_measured": {"elastic constant C₁₁": -46, "elastic constant C₁₂": -6, "elastic constant C₄₄": -29}, "vCPU_hours": 0.071, "longest_run": "Our DFT code, PBEsol relaxation in a fixed cell for the elastic constants (2 atoms, 26×26×26 k-mesh, 1 step): 12 s on 16 vCPUs (Intel Xeon)"}, {"method": "revPBE", "program": "our DFT code", "structure_from": "revPBE", "calculation": "small strains", "values": {"elastic constant C₁₁": 547, "elastic constant C₁₂": 109, "elastic constant C₄₄": 112}, "minus_measured": {"elastic constant C₁₁": -132, "elastic constant C₁₂": -10, "elastic constant C₄₄": -38}, "vCPU_hours": 0.053, "longest_run": "Our DFT code, revPBE relaxation in a fixed cell for the elastic constants (2 atoms, 25×25×25 k-mesh, 1 step): 7 s on 16 vCPUs (Intel Xeon)"}, {"method": "RPBE", "program": "our DFT code", "structure_from": "RPBE", "calculation": "small strains", "values": {"elastic constant C₁₁": 538, "elastic constant C₁₂": 108, "elastic constant C₄₄": 110}, "minus_measured": {"elastic constant C₁₁": -141, "elastic constant C₁₂": -11, "elastic constant C₄₄": -40}, "vCPU_hours": 0.04, "longest_run": "Our DFT code, RPBE relaxation in a fixed cell for the elastic constants (2 atoms, 25×25×25 k-mesh, 1 step): 5 s on 16 vCPUs (Intel Xeon)"}], "GGAs with dispersion forces": [{"method": "BEEF-vdW", "program": "VASP 6.6.1", "structure_from": "BEEF-vdW", "calculation": "small strains", "values": {"elastic constant C₁₁": 581, "elastic constant C₁₂": 112, "elastic constant C₄₄": 111}, "minus_measured": {"elastic constant C₁₁": -98, "elastic constant C₁₂": -7, "elastic constant C₄₄": -39}}, {"method": "optB86b-vdW", "program": "VASP 6.6.1", "structure_from": "optB86b-vdW", "calculation": "small strains", "values": {"elastic constant C₁₁": 626, "elastic constant C₁₂": 114, "elastic constant C₄₄": 115}, "minus_measured": {"elastic constant C₁₁": -53, "elastic constant C₁₂": -5, "elastic constant C₄₄": -35}}, {"method": "optB88-vdW", "program": "VASP 6.6.1", "structure_from": "optB88-vdW", "calculation": "small strains", "values": {"elastic constant C₁₁": 602, "elastic constant C₁₂": 116, "elastic constant C₄₄": 113}, "minus_measured": {"elastic constant C₁₁": -77, "elastic constant C₁₂": -3, "elastic constant C₄₄": -37}}, {"method": "PBE+D3", "program": "our DFT code", "structure_from": "PBE+D3", "calculation": "small strains", "values": {"elastic constant C₁₁": 617, "elastic constant C₁₂": 108, "elastic constant C₄₄": 118}, "minus_measured": {"elastic constant C₁₁": -62, "elastic constant C₁₂": -11, "elastic constant C₄₄": -32}, "vCPU_hours": 0.062, "longest_run": "Our DFT code, PBE+D3 relaxation in a fixed cell for the elastic constants (2 atoms, 26×26×26 k-mesh, 1 step): 7 s on 16 vCPUs (Intel Xeon)"}, {"method": "rev-vdW-DF2", "program": "VASP 6.6.1", "structure_from": "rev-vdW-DF2", "calculation": "small strains", "values": {"elastic constant C₁₁": 622, "elastic constant C₁₂": 114, "elastic constant C₄₄": 115}, "minus_measured": {"elastic constant C₁₁": -57, "elastic constant C₁₂": -5, "elastic constant C₄₄": -35}}, {"method": "revPBE+D3", "program": "our DFT code", "structure_from": "revPBE+D3", "calculation": "small strains", "values": {"elastic constant C₁₁": 630, "elastic constant C₁₂": 103, "elastic constant C₄₄": 118}, "minus_measured": {"elastic constant C₁₁": -49, "elastic constant C₁₂": -16, "elastic constant C₄₄": -32}, "vCPU_hours": 0.076, "longest_run": "Our DFT code, revPBE+D3 relaxation in a fixed cell for the elastic constants (2 atoms, 26×26×26 k-mesh, 1 step): 12 s on 16 vCPUs (Intel Xeon)"}, {"method": "rVV10", "program": "VASP 6.6.1", "structure_from": "rVV10", "calculation": "small strains", "values": {"elastic constant C₁₁": 562, "elastic constant C₁₂": 114, "elastic constant C₄₄": 106}, "minus_measured": {"elastic constant C₁₁": -117, "elastic constant C₁₂": -5, "elastic constant C₄₄": -44}}, {"method": "vdW-DF-cx", "program": "VASP 6.6.1", "structure_from": "vdW-DF-cx", "calculation": "small strains", "values": {"elastic constant C₁₁": 645, "elastic constant C₁₂": 114, "elastic constant C₄₄": 117}, "minus_measured": {"elastic constant C₁₁": -34, "elastic constant C₁₂": -5, "elastic constant C₄₄": -33}}, {"method": "vdW-DF2", "program": "VASP 6.6.1", "structure_from": "vdW-DF2", "calculation": "small strains", "values": {"elastic constant C₁₁": 497, "elastic constant C₁₂": 112, "elastic constant C₄₄": 96.8}, "minus_measured": {"elastic constant C₁₁": -182, "elastic constant C₁₂": -7, "elastic constant C₄₄": -53.2}}, {"method": "vdW-DF3-opt2", "program": "VASP 6.6.1", "structure_from": "vdW-DF3-opt2", "calculation": "small strains", "values": {"elastic constant C₁₁": 628, "elastic constant C₁₂": 114, "elastic constant C₄₄": 116}, "minus_measured": {"elastic constant C₁₁": -51, "elastic constant C₁₂": -5, "elastic constant C₄₄": -34}}], "meta-GGAs": [{"method": "LAK", "program": "VASP 6.6.1", "structure_from": "LAK", "calculation": "small strains", "values": {"elastic constant C₁₁": 601, "elastic constant C₁₂": 119, "elastic constant C₄₄": 121}, "minus_measured": {"elastic constant C₁₁": -78, "elastic constant C₁₂": 0, "elastic constant C₄₄": -29}}, {"method": "MS2", "program": "VASP 6.6.1", "structure_from": "MS2", "calculation": "small strains", "values": {"elastic constant C₁₁": 646, "elastic constant C₁₂": 121, "elastic constant C₄₄": 117}, "minus_measured": {"elastic constant C₁₁": -33, "elastic constant C₁₂": 2, "elastic constant C₄₄": -33}}, {"method": "OFR2", "program": "VASP 6.6.1", "structure_from": "OFR2", "calculation": "small strains", "values": {"elastic constant C₁₁": 628, "elastic constant C₁₂": 123, "elastic constant C₄₄": 117}, "minus_measured": {"elastic constant C₁₁": -51, "elastic constant C₁₂": 4, "elastic constant C₄₄": -33}}, {"method": "revTPSS", "program": "VASP 6.6.1", "structure_from": "revTPSS", "calculation": "small strains", "values": {"elastic constant C₁₁": 636, "elastic constant C₁₂": 110, "elastic constant C₄₄": 116}, "minus_measured": {"elastic constant C₁₁": -43, "elastic constant C₁₂": -9, "elastic constant C₄₄": -34}}, {"method": "r²SCAN", "program": "our DFT code", "structure_from": "r²SCAN", "calculation": "small strains", "values": {"elastic constant C₁₁": 610, "elastic constant C₁₂": 120, "elastic constant C₄₄": 125}, "minus_measured": {"elastic constant C₁₁": -69, "elastic constant C₁₂": 1, "elastic constant C₄₄": -25}, "vCPU_hours": 0.22, "longest_run": "Our DFT code, r²SCAN relaxation in a fixed cell for the elastic constants (2 atoms, 26×26×26 k-mesh, 1 step): 37 s on 16 vCPUs (Intel Xeon)"}, {"method": "r²SCAN", "program": "VASP 6.6.1", "structure_from": "r²SCAN", "calculation": "small strains", "values": {"elastic constant C₁₁": 628, "elastic constant C₁₂": 124, "elastic constant C₄₄": 127}, "minus_measured": {"elastic constant C₁₁": -51, "elastic constant C₁₂": 5, "elastic constant C₄₄": -23}}, {"method": "r²SCAN+D3", "program": "our DFT code", "structure_from": "r²SCAN+D3", "calculation": "small strains", "values": {"elastic constant C₁₁": 631, "elastic constant C₁₂": 119, "elastic constant C₄₄": 127}, "minus_measured": {"elastic constant C₁₁": -48, "elastic constant C₁₂": 0, "elastic constant C₄₄": -23}, "vCPU_hours": 0.17, "longest_run": "Our DFT code, r²SCAN+D3 relaxation in a fixed cell for the elastic constants (2 atoms, 26×26×26 k-mesh, 1 step): 29 s on 16 vCPUs (Intel Xeon)"}, {"method": "r²SCAN+D4", "program": "our DFT code", "structure_from": "r²SCAN+D4", "calculation": "small strains", "values": {"elastic constant C₁₁": 621, "elastic constant C₁₂": 119, "elastic constant C₄₄": 127}, "minus_measured": {"elastic constant C₁₁": -58, "elastic constant C₁₂": 0, "elastic constant C₄₄": -23}, "vCPU_hours": 0.12, "longest_run": "Our DFT code, r²SCAN+D4 relaxation in a fixed cell for the elastic constants (2 atoms, 26×26×26 k-mesh, 1 step): 14 s on 16 vCPUs (Intel Xeon)"}, {"method": "r²SCAN+rVV10", "program": "our DFT code", "structure_from": "r²SCAN+rVV10", "calculation": "small strains", "values": {"elastic constant C₁₁": 630, "elastic constant C₁₂": 119, "elastic constant C₄₄": 126}, "minus_measured": {"elastic constant C₁₁": -49, "elastic constant C₁₂": 0, "elastic constant C₄₄": -24}, "vCPU_hours": 0.18, "longest_run": "Our DFT code, r²SCAN+rVV10 relaxation in a fixed cell for the elastic constants (2 atoms, 26×26×26 k-mesh, 1 step): 30 s on 16 vCPUs (Intel Xeon)"}, {"method": "SCAN", "program": "VASP 6.6.1", "structure_from": "SCAN", "calculation": "small strains", "values": {"elastic constant C₁₁": 642, "elastic constant C₁₂": 124, "elastic constant C₄₄": 118}, "minus_measured": {"elastic constant C₁₁": -37, "elastic constant C₁₂": 5, "elastic constant C₄₄": -32}}], "hybrid functionals": [{"method": "B3LYP", "program": "our DFT code", "structure_from": "B3LYP", "calculation": "small strains in a hybrid", "notes": ["Our DFT code strained the relaxed crystal in B3LYP. Its stresses are corrected for a coarse k-mesh by runs of r²SCAN."], "caution": "Some of these results are doubtful; see the notes after them.", "values": {"elastic constant C₁₁": 566, "elastic constant C₁₂": 122, "elastic constant C₄₄": 120}, "minus_measured": {"elastic constant C₁₁": -113, "elastic constant C₁₂": 3, "elastic constant C₄₄": -30}, "vCPU_hours": 2.5, "longest_run": "Our DFT code, B3LYP single point for the elastic constants (2 atoms, 14×14×14 k-mesh): 3.2 min on 16 vCPUs (AMD EPYC)", "notes_on_the_results": {"notes": ["With 2,744 k-points on the coarse mesh in place of 1,728, the bulk and shear moduli are 270 and 149 GPa, and single strains' stiffnesses move by up to 5%."]}}, {"method": "HSE06", "program": "our DFT code", "structure_from": "HSE06", "calculation": "small strains in HSE06", "notes": ["Our DFT code strained the relaxed crystal in HSE06. Its stresses are corrected for a coarse k-mesh by runs of r²SCAN."], "caution": "Some of these results are doubtful; see the notes after them.", "values": {"elastic constant C₁₁": 620, "elastic constant C₁₂": 122, "elastic constant C₄₄": 131}, "minus_measured": {"elastic constant C₁₁": -59, "elastic constant C₁₂": 3, "elastic constant C₄₄": -19}, "vCPU_hours": 2.8, "longest_run": "Our DFT code, HSE06 single point for the elastic constants (2 atoms, 14×14×14 k-mesh): 3.2 min on 16 vCPUs (AMD EPYC)", "notes_on_the_results": {"notes": ["With 2,744 k-points on the coarse mesh in place of 1,728, the bulk and shear moduli are 288 and 169 GPa, and single strains' stiffnesses move by up to 1%."]}}, {"method": "HSE06+D3", "program": "our DFT code", "structure_from": "HSE06+D3", "calculation": "small strains in HSE06", "notes": ["Our DFT code strained the relaxed crystal in HSE06+D3. Its stresses are corrected for a coarse k-mesh by runs of r²SCAN+rVV10."], "caution": "Some of these results are doubtful; see the notes after them.", "values": {"elastic constant C₁₁": 684, "elastic constant C₁₂": 117, "elastic constant C₄₄": 136}, "minus_measured": {"elastic constant C₁₁": 5, "elastic constant C₁₂": -2, "elastic constant C₄₄": -14}, "vCPU_hours": 2.9, "longest_run": "Our DFT code, HSE06+D3 single point for the elastic constants (2 atoms, 14×14×14 k-mesh): 4.2 min on 16 vCPUs (Intel Xeon)", "notes_on_the_results": {"notes": ["With 2,744 k-points on the coarse mesh in place of 1,728, the bulk and shear moduli are 306 and 183 GPa, and single strains' stiffnesses move by up to 1%."]}}, {"method": "HSEsol", "program": "our DFT code", "structure_from": "HSEsol", "calculation": "small strains in a hybrid", "notes": ["Our DFT code strained the relaxed crystal in HSEsol. Its stresses are corrected for a coarse k-mesh by runs of r²SCAN."], "caution": "Some of these results are doubtful; see the notes after them.", "values": {"elastic constant C₁₁": 662, "elastic constant C₁₂": 123, "elastic constant C₄₄": 135}, "minus_measured": {"elastic constant C₁₁": -17, "elastic constant C₁₂": 4, "elastic constant C₄₄": -15}, "vCPU_hours": 2.6, "longest_run": "Our DFT code, HSEsol single point for the elastic constants (2 atoms, 14×14×14 k-mesh): 3.3 min on 16 vCPUs (Intel Xeon)", "notes_on_the_results": {"notes": ["With 2,744 k-points on the coarse mesh in place of 1,728, the bulk and shear moduli are 303 and 178 GPa, and single strains' stiffnesses move by up to 1%."]}}, {"method": "PBE0", "program": "our DFT code", "structure_from": "PBE0", "calculation": "small strains in a hybrid", "notes": ["Our DFT code strained the relaxed crystal in PBE0. Its stresses are corrected for a coarse k-mesh by runs of r²SCAN."], "caution": "Some of these results are doubtful; see the notes after them.", "values": {"elastic constant C₁₁": 626, "elastic constant C₁₂": 122, "elastic constant C₄₄": 129}, "minus_measured": {"elastic constant C₁₁": -53, "elastic constant C₁₂": 3, "elastic constant C₄₄": -21}, "vCPU_hours": 2.1, "longest_run": "Our DFT code, PBE0 single point for the elastic constants (2 atoms, 14×14×14 k-mesh): 3.4 min on 16 vCPUs (Intel Xeon)", "notes_on_the_results": {"notes": ["With 2,744 k-points on the coarse mesh in place of 1,728, the bulk and shear moduli are 290 and 163 GPa, and single strains' stiffnesses move by up to 7%."]}}, {"method": "r²SCAN0", "program": "our DFT code", "structure_from": "r²SCAN0", "calculation": "small strains in a hybrid", "notes": ["Our DFT code strained the relaxed crystal in r²SCAN0. Its stresses are corrected for a coarse k-mesh by runs of r²SCAN."], "caution": "Some of these results are doubtful; see the notes after them.", "values": {"elastic constant C₁₁": 640, "elastic constant C₁₂": 129, "elastic constant C₄₄": 136}, "minus_measured": {"elastic constant C₁₁": -39, "elastic constant C₁₂": 10, "elastic constant C₄₄": -14}, "vCPU_hours": 2.5, "longest_run": "Our DFT code, r²SCAN0 relaxation in a fixed cell for the elastic constants (2 atoms, 12×12×12 k-mesh, 1 step): 2.7 min on 16 vCPUs (AMD EPYC)", "notes_on_the_results": {"notes": ["With 2,744 k-points on the coarse mesh in place of 1,728, the bulk and shear moduli are 299 and 170 GPa, and single strains' stiffnesses move by up to 6%."]}}, {"method": "r²SCANh", "program": "our DFT code", "structure_from": "r²SCANh", "calculation": "small strains in a hybrid", "notes": ["Our DFT code strained the relaxed crystal in r²SCANh. Its stresses are corrected for a coarse k-mesh by runs of r²SCAN."], "caution": "Some of these results are doubtful; see the notes after them.", "values": {"elastic constant C₁₁": 625, "elastic constant C₁₂": 123, "elastic constant C₄₄": 130}, "minus_measured": {"elastic constant C₁₁": -54, "elastic constant C₁₂": 4, "elastic constant C₄₄": -20}, "vCPU_hours": 3.1, "longest_run": "Our DFT code, r²SCANh relaxation in a fixed cell for the elastic constants (2 atoms, 12×12×12 k-mesh, 1 step): 3.6 min on 16 vCPUs (Intel Xeon)", "notes_on_the_results": {"notes": ["With 2,744 k-points on the coarse mesh in place of 1,728, the bulk and shear moduli are 290 and 167 GPa, and single strains' stiffnesses move by up to 3%."]}}]}, "notes_on_the_results": {"notes_on_several_methods": [{"methods": ["B3LYP", "HSE06", "HSE06+D3", "HSEsol", "PBE0", "r²SCAN0", "r²SCANh"], "note": "r²SCAN has next to no gap there, so that correction is rough."}]}}